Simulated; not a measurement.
{"formula": "CaO", "space_group": "Fm-3m", "property": "permittivity and refractive index", "units": {}, "notes": ["A static permittivity can change greatly with temperature where a phonon is soft.", "An index that is measured with visible or near-infrared light lies above its long-wavelength limit, and the more so the nearer the light is to the gap.", "The starting structure is a measured one from the Crystallography Open Database, with 2 atoms in the primitive cell.", "A method without structure_from relaxed the crystal itself. Its time sums all of its runs on this crystal, with any search of magnetic orders. A method with structure_from starts from that ground state, whose runs its time leaves out, and so does one with relaxed_again_from, which then relaxes the crystal by its own method. Runs on elements and free atoms, which many crystals share, are mostly left out too. Machines differ, so like runs' times can differ severalfold. K-points are counted before symmetry."], "measured": [{"quantity": "static permittivity", "value": 11.8, "conditions": "at 283 K", "source": "quoted by Young and Frederikse, Journal of Physical and Chemical Reference Data, 1973"}, {"quantity": "electronic permittivity", "value": 3.27, "source": "quoted by Riemelmoser et al., Nature Communications, 2026"}, {"quantity": "refractive index", "value": 1.837, "conditions": "for light of 589 nm", "source": "quoted by Swanson and Tatge, 1953"}], "calculated": {"the local density approximation": [{"method": "LDA", "program": "our DFT code", "structure_from": "LDA", "calculation": "the dielectric response", "qualified_as": {"refractive index": "of the electrons alone, at long wavelengths; not at the measured wavelength"}, "values": {"static permittivity": 14.9, "electronic permittivity": 3.88, "refractive index": 1.97}, "minus_measured": {"static permittivity": 3.1, "electronic permittivity": 0.61}, "vCPU_hours": 0.0044, "longest_run": "Our DFT code, LDA DFPT Γ-point phonons, permittivity and Born charges with their ground state (2 atoms, 7×7×7 k-mesh, 8×8×8 k-mesh for the field's response in a reduced basis): 4 s on 4 vCPUs (Intel Xeon)"}], "GGAs": [{"method": "BLYP", "program": "our DFT code", "structure_from": "BLYP", "calculation": "the dielectric response", "qualified_as": {"refractive index": "of the electrons alone, at long wavelengths; not at the measured wavelength"}, "values": {"static permittivity": 17.2, "electronic permittivity": 3.69, "refractive index": 1.92}, "minus_measured": {"static permittivity": 5.4, "electronic permittivity": 0.42}, "vCPU_hours": 0.017, "longest_run": "Our DFT code, BLYP DFPT Γ-point phonons, permittivity and Born charges with their ground state (2 atoms, 7×7×7 k-mesh, 8×8×8 k-mesh for the field's response in a reduced basis): 15 s on 4 vCPUs (Intel Xeon)"}, {"method": "PBE", "program": "our DFT code", "structure_from": "PBE", "calculation": "the dielectric response", "qualified_as": {"refractive index": "of the electrons alone, at long wavelengths; not at the measured wavelength"}, "values": {"static permittivity": 16.8, "electronic permittivity": 3.79, "refractive index": 1.95}, "minus_measured": {"static permittivity": 5.0, "electronic permittivity": 0.52}, "vCPU_hours": 0.0056, "longest_run": "Our DFT code, PBE DFPT Γ-point phonons, permittivity and Born charges with their ground state (2 atoms, 7×7×7 k-mesh, 8×8×8 k-mesh for the field's response in a reduced basis): 5 s on 4 vCPUs (Intel Xeon)"}, {"method": "PBEsol", "program": "our DFT code", "structure_from": "PBEsol", "calculation": "the dielectric response", "qualified_as": {"refractive index": "of the electrons alone, at long wavelengths; not at the measured wavelength"}, "values": {"static permittivity": 15.7, "electronic permittivity": 3.86, "refractive index": 1.96}, "minus_measured": {"static permittivity": 3.9, "electronic permittivity": 0.59}, "vCPU_hours": 0.0044, "longest_run": "Our DFT code, PBEsol DFPT Γ-point phonons, permittivity and Born charges with their ground state (2 atoms, 7×7×7 k-mesh, 8×8×8 k-mesh for the field's response in a reduced basis): 4 s on 4 vCPUs (Intel Xeon)"}, {"method": "PBEsol", "program": "our DFT code", "structure_from": "r²SCAN", "calculation": "the electrons' response", "qualified_as": {"electronic permittivity": "on the structure from r²SCAN", "refractive index": "on the structure from r²SCAN, of the electrons alone, at long wavelengths; not at the measured wavelength"}, "values": {"electronic permittivity": 3.85, "refractive index": 1.96}, "minus_measured": {"electronic permittivity": 0.58}, "vCPU_hours": 0.0067, "longest_run": "Our DFT code, PBEsol DFPT permittivity and Born charges with their ground state (2 atoms, 7×7×7 k-mesh, 8×8×8 k-mesh for the field's response in a reduced basis): 4 s on 4 vCPUs (Intel Xeon)"}, {"method": "revPBE", "program": "our DFT code", "structure_from": "revPBE", "calculation": "the dielectric response", "qualified_as": {"refractive index": "of the electrons alone, at long wavelengths; not at the measured wavelength"}, "values": {"static permittivity": 18.0, "electronic permittivity": 3.75, "refractive index": 1.94}, "minus_measured": {"static permittivity": 6.2, "electronic permittivity": 0.48}, "vCPU_hours": 0.0067, "longest_run": "Our DFT code, revPBE DFPT Γ-point phonons, permittivity and Born charges with their ground state (2 atoms, 7×7×7 k-mesh, 8×8×8 k-mesh for the field's response in a reduced basis): 6 s on 4 vCPUs (Intel Xeon)"}, {"method": "RPBE", "program": "our DFT code", "structure_from": "RPBE", "calculation": "the dielectric response", "qualified_as": {"refractive index": "of the electrons alone, at long wavelengths; not at the measured wavelength"}, "values": {"static permittivity": 18.5, "electronic permittivity": 3.74, "refractive index": 1.93}, "minus_measured": {"static permittivity": 6.7, "electronic permittivity": 0.47}, "vCPU_hours": 0.02, "longest_run": "Our DFT code, RPBE DFPT Γ-point phonons, permittivity and Born charges with their ground state (2 atoms, 7×7×7 k-mesh, 8×8×8 k-mesh for the field's response in a reduced basis): 18 s on 4 vCPUs (Intel Xeon)"}], "GGAs with dispersion forces": [{"method": "PBE+D3", "program": "our DFT code", "structure_from": "PBE+D3", "calculation": "the dielectric response", "qualified_as": {"refractive index": "of the electrons alone, at long wavelengths; not at the measured wavelength"}, "values": {"static permittivity": 15.3, "electronic permittivity": 3.8, "refractive index": 1.95}, "minus_measured": {"static permittivity": 3.5, "electronic permittivity": 0.53}, "vCPU_hours": 0.0044, "longest_run": "Our DFT code, PBE+D3 DFPT Γ-point phonons, permittivity and Born charges with their ground state (2 atoms, 7×7×7 k-mesh, 8×8×8 k-mesh for the field's response in a reduced basis): 4 s on 4 vCPUs (Intel Xeon)"}, {"method": "revPBE+D3", "program": "our DFT code", "structure_from": "revPBE+D3", "calculation": "the dielectric response", "qualified_as": {"refractive index": "of the electrons alone, at long wavelengths; not at the measured wavelength"}, "values": {"static permittivity": 15.1, "electronic permittivity": 3.77, "refractive index": 1.94}, "minus_measured": {"static permittivity": 3.3, "electronic permittivity": 0.5}, "vCPU_hours": 0.02, "longest_run": "Our DFT code, revPBE+D3 DFPT Γ-point phonons, permittivity and Born charges with their ground state (2 atoms, 7×7×7 k-mesh, 8×8×8 k-mesh for the field's response in a reduced basis): 18 s on 4 vCPUs (Intel Xeon)"}], "meta-GGAs": [{"method": "r²SCAN", "program": "our DFT code", "structure_from": "r²SCAN", "calculation": "the dielectric response", "qualified_as": {"refractive index": "of the electrons alone, at long wavelengths; not at the measured wavelength"}, "values": {"static permittivity": 14.0, "electronic permittivity": 3.52, "refractive index": 1.88}, "minus_measured": {"static permittivity": 2.2, "electronic permittivity": 0.25}, "vCPU_hours": 0.014, "longest_run": "Our DFT code, r²SCAN DFPT Γ-point phonons, permittivity and Born charges with their ground state (2 atoms, 7×7×7 k-mesh, 8×8×8 k-mesh for the field's response in a reduced basis): 13 s on 4 vCPUs (Intel Xeon)"}, {"method": "r²SCAN", "program": "VASP 6.6.1", "structure_from": "r²SCAN", "calculation": "the dielectric response", "qualified_as": {"refractive index": "of the electrons alone, at long wavelengths; not at the measured wavelength"}, "notes": ["VASP calculated the response to a field from finite fields, and the vibrations at Γ from displacements in r²SCAN, for the crystal as our DFT code relaxed it."], "values": {"static permittivity": 14.2, "electronic permittivity": 3.52, "refractive index": 1.88}, "minus_measured": {"static permittivity": 2.4, "electronic permittivity": 0.25}}, {"method": "r²SCAN", "program": "our DFT code", "structure_from": "r²SCAN+rVV10", "calculation": "the dielectric response", "qualified_as": {"refractive index": "of the electrons alone, at long wavelengths; not at the measured wavelength"}, "values": {"electronic permittivity": 3.53, "refractive index": 1.88}, "minus_measured": {"electronic permittivity": 0.26}, "vCPU_hours": 0.082, "longest_run": "Our DFT code, r²SCAN+rVV10 finite-difference Γ-point phonons with their ground state (2 atoms, 7×7×7 k-mesh): 45 s on 4 vCPUs (Intel Xeon)", "time_is_shared_with": ["r²SCAN+rVV10"]}, {"method": "r²SCAN", "program": "our DFT code", "structure_from": "r²SCAN+D4", "calculation": "the dielectric response", "qualified_as": {"refractive index": "of the electrons alone, at long wavelengths; not at the measured wavelength"}, "values": {"electronic permittivity": 3.52, "refractive index": 1.88}, "minus_measured": {"electronic permittivity": 0.25}, "vCPU_hours": 0.046, "longest_run": "Our DFT code, r²SCAN DFPT permittivity and Born charges with their ground state (2 atoms, 7×7×7 k-mesh, 8×8×8 k-mesh for the field's response in a reduced basis): 28 s on 4 vCPUs (Intel Xeon)", "time_is_shared_with": ["r²SCAN+D4"]}, {"method": "r²SCAN with independent particles and r²SCAN's gap", "program": "our DFT code", "structure_from": "r²SCAN", "calculation": "an absorption spectrum", "values": {"electronic permittivity": 3.56}, "minus_measured": {"electronic permittivity": 0.29}, "vCPU_hours": 0.0056, "longest_run": "Our DFT code, r²SCAN single point with independent-particle optics (2 atoms, 8×8×8 k-mesh, 12 empty bands): 3 s on 4 vCPUs (Intel Xeon)", "time_is_shared_with": ["r²SCAN with independent particles and r²SCAN's gap, at 589 nm", "r²SCAN with independent particles and r²SCAN's gap, at long wavelengths"]}, {"method": "r²SCAN with independent particles and r²SCAN's gap, at 589 nm", "program": "our DFT code", "structure_from": "r²SCAN", "calculation": "an absorption spectrum", "values": {"refractive index": 1.93}, "minus_measured": {"refractive index": 0.09}, "vCPU_hours": 0.0056, "longest_run": "Our DFT code, r²SCAN single point with independent-particle optics (2 atoms, 8×8×8 k-mesh, 12 empty bands): 3 s on 4 vCPUs (Intel Xeon)", "time_is_shared_with": ["r²SCAN with independent particles and r²SCAN's gap", "r²SCAN with independent particles and r²SCAN's gap, at long wavelengths"]}, {"method": "r²SCAN with independent particles and r²SCAN's gap, at long wavelengths", "program": "our DFT code", "structure_from": "r²SCAN", "calculation": "an absorption spectrum", "qualified_as": {"refractive index": "not at the measured wavelength"}, "values": {"refractive index": 1.89}, "vCPU_hours": 0.0056, "longest_run": "Our DFT code, r²SCAN single point with independent-particle optics (2 atoms, 8×8×8 k-mesh, 12 empty bands): 3 s on 4 vCPUs (Intel Xeon)", "time_is_shared_with": ["r²SCAN with independent particles and r²SCAN's gap", "r²SCAN with independent particles and r²SCAN's gap, at 589 nm"]}, {"method": "r²SCAN+D3", "program": "our DFT code", "structure_from": "r²SCAN+D3", "calculation": "the dielectric response", "qualified_as": {"refractive index": "of the electrons alone, at long wavelengths; not at the measured wavelength"}, "values": {"static permittivity": 13.5, "electronic permittivity": 3.53, "refractive index": 1.88}, "minus_measured": {"static permittivity": 1.7, "electronic permittivity": 0.26}, "vCPU_hours": 0.011, "longest_run": "Our DFT code, r²SCAN+D3 DFPT Γ-point phonons, permittivity and Born charges with their ground state (2 atoms, 7×7×7 k-mesh, 8×8×8 k-mesh for the field's response in a reduced basis): 10 s on 4 vCPUs (Intel Xeon)"}, {"method": "r²SCAN+D4", "program": "our DFT code", "structure_from": "r²SCAN+D4", "calculation": "the dielectric response", "values": {"static permittivity": 13.8}, "minus_measured": {"static permittivity": 2.0}, "vCPU_hours": 0.046, "longest_run": "Our DFT code, r²SCAN DFPT permittivity and Born charges with their ground state (2 atoms, 7×7×7 k-mesh, 8×8×8 k-mesh for the field's response in a reduced basis): 28 s on 4 vCPUs (Intel Xeon)", "time_is_shared_with": ["r²SCAN"]}, {"method": "r²SCAN+rVV10", "program": "our DFT code", "structure_from": "r²SCAN+rVV10", "calculation": "the dielectric response", "values": {"static permittivity": 13.6}, "minus_measured": {"static permittivity": 1.8}, "vCPU_hours": 0.082, "longest_run": "Our DFT code, r²SCAN+rVV10 finite-difference Γ-point phonons with their ground state (2 atoms, 7×7×7 k-mesh): 45 s on 4 vCPUs (Intel Xeon)", "time_is_shared_with": ["r²SCAN"]}], "hybrid functionals": [{"method": "B3LYP", "program": "our DFT code", "structure_from": "B3LYP", "calculation": "the dielectric response", "qualified_as": {"refractive index": "of the electrons alone, at long wavelengths; not at the measured wavelength"}, "values": {"static permittivity": 14.6, "electronic permittivity": 3.32, "refractive index": 1.82}, "minus_measured": {"static permittivity": 2.8, "electronic permittivity": 0.05}, "vCPU_hours": 0.067, "longest_run": "Our DFT code, B3LYP DFPT Γ-point phonons with their ground state (2 atoms, 7×7×7 k-mesh): 10 s on 16 vCPUs (Intel Xeon)"}, {"method": "HSE06", "program": "our DFT code", "structure_from": "HSE06", "calculation": "the dielectric response", "qualified_as": {"refractive index": "of the electrons alone, at long wavelengths; not at the measured wavelength"}, "values": {"static permittivity": 14.1, "electronic permittivity": 3.34, "refractive index": 1.83}, "minus_measured": {"static permittivity": 2.3, "electronic permittivity": 0.07}, "vCPU_hours": 0.13, "longest_run": "Our DFT code, HSE06 DFPT permittivity and Born charges with their ground state (2 atoms, 5×5×5 k-mesh, 6×6×6 k-mesh for the field's response in a reduced basis, 4×4×4 k-mesh for the exact exchange in that response): 16 s on 16 vCPUs (Intel Xeon)"}, {"method": "HSE06", "program": "our DFT code", "structure_from": "r²SCAN", "calculation": "the electrons' response", "qualified_as": {"electronic permittivity": "on the structure from r²SCAN", "refractive index": "on the structure from r²SCAN, of the electrons alone, at long wavelengths; not at the measured wavelength"}, "values": {"electronic permittivity": 3.34, "refractive index": 1.83}, "minus_measured": {"electronic permittivity": 0.07}, "vCPU_hours": 0.071, "longest_run": "Our DFT code, HSE06 DFPT permittivity and Born charges with their ground state (2 atoms, 5×5×5 k-mesh, 6×6×6 k-mesh for the field's response in a reduced basis, 4×4×4 k-mesh for the exact exchange in that response): 13 s on 16 vCPUs (Intel Xeon)"}, {"method": "HSE06+D3", "program": "our DFT code", "structure_from": "HSE06+D3", "calculation": "the dielectric response", "qualified_as": {"refractive index": "of the electrons alone, at long wavelengths; not at the measured wavelength"}, "values": {"static permittivity": 12.7, "electronic permittivity": 3.36, "refractive index": 1.83}, "minus_measured": {"static permittivity": 0.9, "electronic permittivity": 0.09}, "vCPU_hours": 0.12, "longest_run": "Our DFT code, HSE06 DFPT permittivity and Born charges with their ground state (2 atoms, 5×5×5 k-mesh, 6×6×6 k-mesh for the field's response in a reduced basis, 4×4×4 k-mesh for the exact exchange in that response): 13 s on 16 vCPUs (Intel Xeon)"}, {"method": "HSEsol", "program": "our DFT code", "structure_from": "HSEsol", "calculation": "the dielectric response", "qualified_as": {"refractive index": "of the electrons alone, at long wavelengths; not at the measured wavelength"}, "values": {"static permittivity": 13.4, "electronic permittivity": 3.38, "refractive index": 1.84}, "minus_measured": {"static permittivity": 1.6, "electronic permittivity": 0.11}, "vCPU_hours": 0.14, "longest_run": "Our DFT code, HSEsol DFPT permittivity and Born charges with their ground state (2 atoms, 5×5×5 k-mesh, 6×6×6 k-mesh for the field's response in a reduced basis, 4×4×4 k-mesh for the exact exchange in that response): 14 s on 16 vCPUs (Intel Xeon)"}, {"method": "PBE0", "program": "our DFT code", "structure_from": "PBE0", "calculation": "the dielectric response", "qualified_as": {"refractive index": "of the electrons alone, at long wavelengths; not at the measured wavelength"}, "values": {"static permittivity": 13.9, "electronic permittivity": 3.32, "refractive index": 1.82}, "minus_measured": {"static permittivity": 2.1, "electronic permittivity": 0.05}, "vCPU_hours": 0.11, "longest_run": "Our DFT code, PBE0 DFPT Γ-point phonons with their ground state (2 atoms, 7×7×7 k-mesh): 12 s on 16 vCPUs (Intel Xeon)"}, {"method": "r²SCAN with independent particles and HSE06's gap", "program": "our DFT code", "structure_from": "r²SCAN", "calculation": "an absorption spectrum", "values": {"electronic permittivity": 3.3}, "minus_measured": {"electronic permittivity": 0.03}, "vCPU_hours": 0.014, "longest_run": "Our DFT code, r²SCAN single point with independent-particle optics (2 atoms, 8×8×8 k-mesh, 12 empty bands): 3 s on 4 vCPUs (Intel Xeon)", "time_is_shared_with": ["r²SCAN with independent particles and HSE06's gap, at 589 nm", "r²SCAN with independent particles and HSE06's gap, at long wavelengths"]}, {"method": "r²SCAN with independent particles and HSE06's gap, at 589 nm", "program": "our DFT code", "structure_from": "r²SCAN", "calculation": "an absorption spectrum", "values": {"refractive index": 1.84}, "minus_measured": {"refractive index": 0.0}, "vCPU_hours": 0.014, "longest_run": "Our DFT code, r²SCAN single point with independent-particle optics (2 atoms, 8×8×8 k-mesh, 12 empty bands): 3 s on 4 vCPUs (Intel Xeon)", "time_is_shared_with": ["r²SCAN with independent particles and HSE06's gap", "r²SCAN with independent particles and HSE06's gap, at long wavelengths"]}, {"method": "r²SCAN with independent particles and HSE06's gap, at long wavelengths", "program": "our DFT code", "structure_from": "r²SCAN", "calculation": "an absorption spectrum", "qualified_as": {"refractive index": "not at the measured wavelength"}, "values": {"refractive index": 1.82}, "vCPU_hours": 0.014, "longest_run": "Our DFT code, r²SCAN single point with independent-particle optics (2 atoms, 8×8×8 k-mesh, 12 empty bands): 3 s on 4 vCPUs (Intel Xeon)", "time_is_shared_with": ["r²SCAN with independent particles and HSE06's gap", "r²SCAN with independent particles and HSE06's gap, at 589 nm"]}, {"method": "r²SCAN0", "program": "our DFT code", "structure_from": "r²SCAN0", "calculation": "the dielectric response", "qualified_as": {"refractive index": "of the electrons alone, at long wavelengths; not at the measured wavelength"}, "values": {"static permittivity": 12.5, "electronic permittivity": 3.2, "refractive index": 1.79}, "minus_measured": {"static permittivity": 0.7, "electronic permittivity": -0.07}, "vCPU_hours": 0.089, "longest_run": "Our DFT code, r²SCAN0 DFPT Γ-point phonons with their ground state (2 atoms, 7×7×7 k-mesh): 13 s on 16 vCPUs (Intel Xeon)"}, {"method": "r²SCANh", "program": "our DFT code", "structure_from": "r²SCANh", "calculation": "the dielectric response", "qualified_as": {"refractive index": "of the electrons alone, at long wavelengths; not at the measured wavelength"}, "values": {"static permittivity": 13.4, "electronic permittivity": 3.37, "refractive index": 1.84}, "minus_measured": {"static permittivity": 1.6, "electronic permittivity": 0.1}, "vCPU_hours": 0.1, "longest_run": "Our DFT code, r²SCANh DFPT Γ-point phonons with their ground state (2 atoms, 7×7×7 k-mesh): 12 s on 16 vCPUs (Intel Xeon)"}], "GW and the Bethe–Salpeter equation": [{"method": "r²SCAN with independent particles and G₀W₀'s gap", "program": "our DFT code", "structure_from": "r²SCAN", "calculation": "an absorption spectrum", "values": {"electronic permittivity": 3.09}, "minus_measured": {"electronic permittivity": -0.18}, "vCPU_hours": 0.098, "longest_run": "Our DFT code, G₀W₀@r²SCAN quasiparticle energies with their ground state (2 atoms, 16 k-points, 928 bands, 600 eV screening cutoff): 34 s on 4 vCPUs (Intel Xeon)", "time_is_shared_with": ["r²SCAN with independent particles and G₀W₀'s gap, at 589 nm", "r²SCAN with independent particles and G₀W₀'s gap, at long wavelengths"]}, {"method": "r²SCAN with independent particles and G₀W₀'s gap, at 589 nm", "program": "our DFT code", "structure_from": "r²SCAN", "calculation": "an absorption spectrum", "notes": ["A shift to G₀W₀'s gap, with no excitons to draw the absorption back down, tends to make the index and its dispersion too low, most where the gap is wide."], "values": {"refractive index": 1.78}, "minus_measured": {"refractive index": -0.06}, "vCPU_hours": 0.098, "longest_run": "Our DFT code, G₀W₀@r²SCAN quasiparticle energies with their ground state (2 atoms, 16 k-points, 928 bands, 600 eV screening cutoff): 34 s on 4 vCPUs (Intel Xeon)", "time_is_shared_with": ["r²SCAN with independent particles and G₀W₀'s gap", "r²SCAN with independent particles and G₀W₀'s gap, at long wavelengths"]}, {"method": "r²SCAN with independent particles and G₀W₀'s gap, at long wavelengths", "program": "our DFT code", "structure_from": "r²SCAN", "calculation": "an absorption spectrum", "qualified_as": {"refractive index": "not at the measured wavelength"}, "notes": ["A shift to G₀W₀'s gap, with no excitons to draw the absorption back down, tends to make the index and its dispersion too low, most where the gap is wide."], "values": {"refractive index": 1.76}, "vCPU_hours": 0.098, "longest_run": "Our DFT code, G₀W₀@r²SCAN quasiparticle energies with their ground state (2 atoms, 16 k-points, 928 bands, 600 eV screening cutoff): 34 s on 4 vCPUs (Intel Xeon)", "time_is_shared_with": ["r²SCAN with independent particles and G₀W₀'s gap", "r²SCAN with independent particles and G₀W₀'s gap, at 589 nm"]}]}}